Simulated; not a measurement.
{"formula": "Cu3Au", "space_group": "Pm-3m", "property": "stiffness", "units": {"bulk modulus": "GPa"}, "notes": ["Crystals usually soften as they warm, so a modulus that is measured at room temperature tends to lie below the true one at 0 K.", "The starting structure is a measured one from the Crystallography Open Database, with 4 atoms in the primitive cell.", "It also exists as a random alloy. This is the ordered form, which has the same cubic axes.", "A method without structure_from relaxed the crystal itself. Its time sums all of its runs on this crystal, with any search of magnetic orders. A method with structure_from starts from that ground state, whose runs its time leaves out, and so does one with relaxed_again_from, which then relaxes the crystal by its own method. Runs on elements and free atoms, which many crystals share, are mostly left out too. Machines differ, so like runs' times can differ severalfold. K-points are counted before symmetry."], "notes_on_several_methods": [{"methods": ["B3LYP", "HSE06", "HSE06+D3", "HSEsol", "PBE0", "r²SCAN0", "r²SCANh"], "note": "Those differ slightly, which adds to the error of any difference between the runs, and can by itself fail a check."}], "caution": "Some of these results are doubtful; see the notes after them.", "measured": [{"quantity": "bulk modulus", "value": 152, "source": "quoted by Ward et al., arXiv:1209.0619, 2012"}], "calculated": {"the local density approximation": [{"method": "LDA", "program": "our DFT code", "structure_from": "LDA", "calculation": "small strains", "values": {"bulk modulus": 191}, "minus_measured": {"bulk modulus": 39}, "vCPU_hours": 0.11, "longest_run": "Our DFT code, LDA relaxation in a fixed cell for the elastic constants (4 atoms, 20×20×20 k-mesh, 1 step): 16 s on 16 vCPUs (Intel Xeon)"}], "GGAs": [{"method": "AM05", "program": "VASP 6.6.1", "structure_from": "AM05", "calculation": "small strains", "values": {"bulk modulus": 169}, "minus_measured": {"bulk modulus": 17}}, {"method": "BLYP", "program": "our DFT code", "structure_from": "BLYP", "calculation": "small strains", "values": {"bulk modulus": 113}, "minus_measured": {"bulk modulus": -39}, "vCPU_hours": 0.084, "longest_run": "Our DFT code, BLYP relaxation in a fixed cell for the elastic constants (4 atoms, 19×19×19 k-mesh, 1 step): 10 s on 16 vCPUs (AMD EPYC)"}, {"method": "PBE", "program": "our DFT code", "structure_from": "PBE", "calculation": "small strains", "values": {"bulk modulus": 142}, "minus_measured": {"bulk modulus": -10}, "vCPU_hours": 0.18, "longest_run": "Our DFT code, PBE relaxation in a fixed cell for the elastic constants (4 atoms, 20×20×20 k-mesh, 1 step): 22 s on 16 vCPUs (Intel Xeon)"}, {"method": "PBEsol", "program": "our DFT code", "structure_from": "PBEsol", "calculation": "small strains", "values": {"bulk modulus": 171}, "minus_measured": {"bulk modulus": 19}, "vCPU_hours": 0.12, "longest_run": "Our DFT code, PBEsol relaxation in a fixed cell for the elastic constants (4 atoms, 20×20×20 k-mesh, 1 step): 14 s on 16 vCPUs (Intel Xeon)"}, {"method": "revPBE", "program": "our DFT code", "structure_from": "revPBE", "calculation": "small strains", "values": {"bulk modulus": 129}, "minus_measured": {"bulk modulus": -23}, "vCPU_hours": 0.098, "longest_run": "Our DFT code, revPBE relaxation in a fixed cell for the elastic constants (4 atoms, 19×19×19 k-mesh, 1 step): 14 s on 16 vCPUs (Intel Xeon)"}, {"method": "RPBE", "program": "our DFT code", "structure_from": "RPBE", "calculation": "small strains", "values": {"bulk modulus": 125}, "minus_measured": {"bulk modulus": -27}, "vCPU_hours": 0.12, "longest_run": "Our DFT code, RPBE relaxation in a fixed cell for the elastic constants (4 atoms, 19×19×19 k-mesh, 1 step): 15 s on 16 vCPUs (Intel Xeon)"}], "GGAs with dispersion forces": [{"method": "BEEF-vdW", "program": "VASP 6.6.1", "structure_from": "BEEF-vdW", "calculation": "small strains", "values": {"bulk modulus": 123}, "minus_measured": {"bulk modulus": -29}}, {"method": "optB86b-vdW", "program": "VASP 6.6.1", "structure_from": "optB86b-vdW", "calculation": "small strains", "values": {"bulk modulus": 153}, "minus_measured": {"bulk modulus": 1}}, {"method": "optB88-vdW", "program": "VASP 6.6.1", "structure_from": "optB88-vdW", "calculation": "small strains", "values": {"bulk modulus": 141}, "minus_measured": {"bulk modulus": -11}}, {"method": "PBE+D3", "program": "our DFT code", "structure_from": "PBE+D3", "calculation": "small strains", "values": {"bulk modulus": 167}, "minus_measured": {"bulk modulus": 15}, "vCPU_hours": 0.12, "longest_run": "Our DFT code, PBE+D3 relaxation in a fixed cell for the elastic constants (4 atoms, 20×20×20 k-mesh, 1 step): 17 s on 16 vCPUs (Intel Xeon)"}, {"method": "rev-vdW-DF2", "program": "VASP 6.6.1", "structure_from": "rev-vdW-DF2", "calculation": "small strains", "values": {"bulk modulus": 149}, "minus_measured": {"bulk modulus": -3}}, {"method": "revPBE+D3", "program": "our DFT code", "structure_from": "revPBE+D3", "calculation": "small strains", "values": {"bulk modulus": 178}, "minus_measured": {"bulk modulus": 26}, "vCPU_hours": 0.089, "longest_run": "Our DFT code, revPBE+D3 relaxation in a fixed cell for the elastic constants (4 atoms, 20×20×20 k-mesh, 1 step): 10 s on 16 vCPUs (AMD EPYC)"}, {"method": "rVV10", "program": "VASP 6.6.1", "structure_from": "rVV10", "calculation": "small strains", "values": {"bulk modulus": 137}, "minus_measured": {"bulk modulus": -15}}, {"method": "vdW-DF-cx", "program": "VASP 6.6.1", "structure_from": "vdW-DF-cx", "calculation": "small strains", "values": {"bulk modulus": 163}, "minus_measured": {"bulk modulus": 11}}, {"method": "vdW-DF2", "program": "VASP 6.6.1", "structure_from": "vdW-DF2", "calculation": "small strains", "values": {"bulk modulus": 96.6}, "minus_measured": {"bulk modulus": -55.4}}, {"method": "vdW-DF3-opt2", "program": "VASP 6.6.1", "structure_from": "vdW-DF3-opt2", "calculation": "small strains", "values": {"bulk modulus": 151}, "minus_measured": {"bulk modulus": -1}}], "meta-GGAs": [{"method": "LAK", "program": "VASP 6.6.1", "structure_from": "LAK", "calculation": "small strains", "values": {"bulk modulus": 134}, "minus_measured": {"bulk modulus": -18}}, {"method": "MS2", "program": "VASP 6.6.1", "structure_from": "MS2", "calculation": "small strains", "values": {"bulk modulus": 170}, "minus_measured": {"bulk modulus": 18}}, {"method": "OFR2", "program": "VASP 6.6.1", "structure_from": "OFR2", "calculation": "small strains", "values": {"bulk modulus": 164}, "minus_measured": {"bulk modulus": 12}}, {"method": "revTPSS", "program": "VASP 6.6.1", "structure_from": "revTPSS", "calculation": "small strains", "values": {"bulk modulus": 175}, "minus_measured": {"bulk modulus": 23}}, {"method": "r²SCAN", "program": "our DFT code", "structure_from": "r²SCAN", "calculation": "small strains", "values": {"bulk modulus": 161}, "minus_measured": {"bulk modulus": 9}, "vCPU_hours": 0.2, "longest_run": "Our DFT code, r²SCAN relaxation in a fixed cell for the elastic constants (4 atoms, 20×20×20 k-mesh, 1 step): 25 s on 16 vCPUs (AMD EPYC)"}, {"method": "r²SCAN", "program": "VASP 6.6.1", "structure_from": "r²SCAN", "calculation": "small strains", "values": {"bulk modulus": 161}, "minus_measured": {"bulk modulus": 9}}, {"method": "r²SCAN+D3", "program": "our DFT code", "structure_from": "r²SCAN+D3", "calculation": "small strains", "values": {"bulk modulus": 173}, "minus_measured": {"bulk modulus": 21}, "vCPU_hours": 0.37, "longest_run": "Our DFT code, r²SCAN+D3 relaxation in a fixed cell for the elastic constants (4 atoms, 20×20×20 k-mesh, 1 step): 46 s on 16 vCPUs (Intel Xeon)"}, {"method": "r²SCAN+D4", "program": "our DFT code", "structure_from": "r²SCAN+D4", "calculation": "small strains", "values": {"bulk modulus": 168}, "minus_measured": {"bulk modulus": 16}, "vCPU_hours": 0.32, "longest_run": "Our DFT code, r²SCAN+D4 relaxation in a fixed cell for the elastic constants (4 atoms, 20×20×20 k-mesh, 1 step): 34 s on 16 vCPUs (Intel Xeon)"}, {"method": "r²SCAN+rVV10", "program": "our DFT code", "structure_from": "r²SCAN+rVV10", "calculation": "small strains", "values": {"bulk modulus": 170}, "minus_measured": {"bulk modulus": 18}, "vCPU_hours": 0.16, "longest_run": "Our DFT code, r²SCAN+rVV10 relaxation in a fixed cell for the elastic constants (4 atoms, 20×20×20 k-mesh, 1 step): 19 s on 16 vCPUs (AMD EPYC)"}, {"method": "SCAN", "program": "VASP 6.6.1", "structure_from": "SCAN", "calculation": "small strains", "values": {"bulk modulus": 165}, "minus_measured": {"bulk modulus": 13}}], "hybrid functionals": [{"method": "B3LYP", "program": "our DFT code", "structure_from": "B3LYP", "calculation": "small strains in a hybrid", "caution": "Some of these results are doubtful; see the notes after them.", "values": {"bulk modulus": 113}, "minus_measured": {"bulk modulus": -39}, "vCPU_hours": 1.6, "longest_run": "Our DFT code, B3LYP single point for the elastic constants (4 atoms, 686 k-points): 1.9 min on 16 vCPUs (Intel Xeon)", "notes_on_the_results": {"notes": ["The stiffness against some strain depends too strongly on the k-mesh.", "With 686 k-points on the coarse mesh in place of 500, the bulk and shear moduli are 112 and 32.5 GPa, and single strains' stiffnesses move by up to 95%."]}}, {"method": "HSE06", "program": "our DFT code", "structure_from": "HSE06", "calculation": "small strains in HSE06", "notes": ["Our DFT code strained the relaxed crystal in HSE06. Its stresses are corrected for a coarse k-mesh by runs of r²SCAN."], "caution": "Some of these results are doubtful; see the notes after them.", "values": {"bulk modulus": 135}, "minus_measured": {"bulk modulus": -17}, "vCPU_hours": 2.1, "longest_run": "Our DFT code, HSE06 relaxation in a fixed cell for the elastic constants (4 atoms, 500 k-points, 1 step): 2.5 min on 16 vCPUs (Intel Xeon)", "notes_on_the_results": {"notes": ["With 686 k-points on the coarse mesh in place of 500, the bulk and shear moduli are 135 and 47.7 GPa, and single strains' stiffnesses move by up to 32%."]}}, {"method": "HSE06+D3", "program": "our DFT code", "structure_from": "HSE06+D3", "calculation": "small strains in HSE06", "notes": ["Our DFT code strained the relaxed crystal in HSE06+D3. Its stresses are corrected for a coarse k-mesh by runs of r²SCAN+rVV10."], "caution": "Some of these results are doubtful; see the notes after them.", "values": {"bulk modulus": 168}, "minus_measured": {"bulk modulus": 16}, "vCPU_hours": 2.0, "longest_run": "Our DFT code, HSE06+D3 single point for the elastic constants (4 atoms, 686 k-points): 2.1 min on 16 vCPUs (Intel Xeon)", "notes_on_the_results": {"notes": ["With 686 k-points on the coarse mesh in place of 500, the bulk and shear moduli are 168 and 63.7 GPa, and single strains' stiffnesses move by up to 30%."]}}, {"method": "HSEsol", "program": "our DFT code", "structure_from": "HSEsol", "calculation": "small strains in a hybrid", "notes": ["Our DFT code strained the relaxed crystal in HSEsol. Its stresses are corrected for a coarse k-mesh by runs of r²SCAN."], "caution": "Some of these results are doubtful; see the notes after them.", "values": {"bulk modulus": 156}, "minus_measured": {"bulk modulus": 4}, "vCPU_hours": 1.5, "longest_run": "Our DFT code, HSEsol single point for the elastic constants (4 atoms, 686 k-points): 70 s on 16 vCPUs (Intel Xeon)", "notes_on_the_results": {"notes": ["With 686 k-points on the coarse mesh in place of 500, the bulk and shear moduli are 156 and 55.0 GPa, and single strains' stiffnesses move by up to 32%."]}}, {"method": "PBE0", "program": "our DFT code", "structure_from": "PBE0", "calculation": "small strains in a hybrid", "caution": "Some of these results are doubtful; see the notes after them.", "values": {"bulk modulus": 137}, "minus_measured": {"bulk modulus": -15}, "vCPU_hours": 2.0, "longest_run": "Our DFT code, PBE0 relaxation in a fixed cell for the elastic constants (4 atoms, 500 k-points, 1 step): 2.4 min on 16 vCPUs (Intel Xeon)", "notes_on_the_results": {"notes": ["The stiffness against some strain depends too strongly on the k-mesh.", "With 686 k-points on the coarse mesh in place of 500, the bulk and shear moduli are 137 and 49.5 GPa, and single strains' stiffnesses move by up to 87%."]}}, {"method": "r²SCAN0", "program": "our DFT code", "structure_from": "r²SCAN0", "calculation": "small strains in a hybrid", "caution": "Some of these results are doubtful; see the notes after them.", "values": {"bulk modulus": 147}, "minus_measured": {"bulk modulus": -5}, "vCPU_hours": 2.3, "longest_run": "Our DFT code, r²SCAN0 relaxation in a fixed cell for the elastic constants (4 atoms, 500 k-points, 1 step): 2.0 min on 16 vCPUs (AMD EPYC)", "notes_on_the_results": {"notes": ["The stiffness against some strain depends too strongly on the k-mesh.", "With 686 k-points on the coarse mesh in place of 500, the bulk and shear moduli are 147 and 53.3 GPa, and single strains' stiffnesses move by up to 96%."]}}, {"method": "r²SCANh", "program": "our DFT code", "structure_from": "r²SCANh", "calculation": "small strains in a hybrid", "notes": ["Our DFT code strained the relaxed crystal in r²SCANh. Its stresses are corrected for a coarse k-mesh by runs of r²SCAN.", "With unscreened exchange a metal's shear constants may be further off."], "caution": "Some of these results are doubtful; see the notes after them.", "values": {"bulk modulus": 156}, "minus_measured": {"bulk modulus": 4}, "vCPU_hours": 2.1, "longest_run": "Our DFT code, r²SCANh relaxation in a fixed cell for the elastic constants (4 atoms, 500 k-points, 1 step): 2.1 min on 16 vCPUs (AMD EPYC)", "notes_on_the_results": {"notes": ["With 686 k-points on the coarse mesh in place of 500, the bulk and shear moduli are 156 and 52.1 GPa, and single strains' stiffnesses move by up to 22%."]}}]}, "notes_on_the_results": {"notes_on_several_methods": [{"methods": ["HSE06", "HSE06+D3", "HSEsol", "r²SCANh"], "note": "r²SCAN has next to no gap there, so that correction is rough."}]}}